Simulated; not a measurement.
{"formula": "Fe2BP3O12", "space_group": "P6_3/m", "property": "cell", "units": {"volume": "Å³ per atom", "a": "Å", "c": "Å"}, "notes": ["The measured volume is a single paper's, mostly at room temperature, and other papers' can differ from it by 1 or 2%.", "A calculated cell leaves out zero-point and thermal expansion, unless its method names them.", "The starting structure is a measured one from the Crystallography Open Database, with 36 atoms in the primitive cell.", "The ground states with a U are in r²SCAN+U (U = 2.5 eV on Fe) and PBE+U (U = 3.5 eV on Fe).", "Each ground state has the lowest of a few collinear magnetic orders, which needn't be the real crystal's.", "A method without structure_from relaxed the crystal itself. Its time sums all of its runs on this crystal, with any search of magnetic orders. A method with structure_from starts from that ground state, whose runs its time leaves out, and so does one with relaxed_again_from, which then relaxes the crystal by its own method. Runs on elements and free atoms, which many crystals share, are mostly left out too. Machines differ, so like runs' times can differ severalfold. K-points are counted before symmetry."], "measured": [{"quantity": "volume", "value": 11.49, "conditions": "at an unlisted temperature", "source": "Zhang et al., Journal of Solid State Chemistry, 2010; COD 1563586"}, {"quantity": "a", "value": 8.031, "conditions": "at an unlisted temperature", "source": "Zhang et al., Journal of Solid State Chemistry, 2010; COD 1563586"}, {"quantity": "c", "value": 7.409, "conditions": "at an unlisted temperature", "source": "Zhang et al., Journal of Solid State Chemistry, 2010; COD 1563586"}], "calculated": {"the local density approximation": [{"method": "LDA", "program": "our DFT code", "values": {"volume": 11.15, "a": 7.953, "c": 7.331}, "minus_measured": {"volume": -0.34, "a": -0.078, "c": -0.078}, "volume_above_measured_percent": -3.0, "magnetic_order": "antiferromagnetic", "vCPU_hours": 3.2, "longest_run": "Our DFT code, LDA single point with band energies (36 atoms, 5×5×5 k-mesh, bands at 82 k-points, spin-polarised): 2.3 min on 16 vCPUs (Intel Xeon)"}], "GGAs": [{"method": "AM05", "program": "VASP 6.6.1", "values": {"volume": 11.79, "a": 8.104, "c": 7.466}, "minus_measured": {"volume": 0.3, "a": 0.073, "c": 0.057}, "volume_above_measured_percent": 2.6, "magnetic_order": "antiferromagnetic"}, {"method": "BLYP", "program": "our DFT code", "values": {"volume": 12.43, "a": 8.246, "c": 7.6}, "minus_measured": {"volume": 0.94, "a": 0.215, "c": 0.191}, "volume_above_measured_percent": 8.1, "magnetic_order": "antiferromagnetic", "vCPU_hours": 2.4, "longest_run": "Our DFT code, BLYP relaxation (36 atoms, 4×4×4 k-mesh, spin-polarised, 8 steps): 92 s on 16 vCPUs (Intel Xeon)"}, {"method": "PBE", "program": "VASP 6.6.1", "values": {"volume": 12.04, "a": 8.15, "c": 7.534}, "minus_measured": {"volume": 0.55, "a": 0.119, "c": 0.125}, "volume_above_measured_percent": 4.7, "magnetic_order": "antiferromagnetic"}, {"method": "PBE", "program": "our DFT code", "values": {"volume": 12.06, "a": 8.157, "c": 7.536}, "minus_measured": {"volume": 0.57, "a": 0.126, "c": 0.127}, "volume_above_measured_percent": 4.9, "magnetic_order": "antiferromagnetic", "vCPU_hours": 1.9, "longest_run": "Our DFT code, PBE single point (36 atoms, 6×6×6 k-mesh, spin-polarised): 84 s on 16 vCPUs (Intel Xeon)"}, {"method": "PBEsol", "program": "our DFT code", "values": {"volume": 11.61, "a": 8.056, "c": 7.439}, "minus_measured": {"volume": 0.12, "a": 0.025, "c": 0.03}, "volume_above_measured_percent": 1.0, "magnetic_order": "antiferromagnetic", "vCPU_hours": 1.8, "longest_run": "Our DFT code, PBEsol single point (36 atoms, 5×5×5 k-mesh, spin-polarised): 49 s on 16 vCPUs (Intel Xeon)"}, {"method": "PBEsol", "program": "VASP 6.6.1", "values": {"volume": 11.62, "a": 8.056, "c": 7.44}, "minus_measured": {"volume": 0.13, "a": 0.025, "c": 0.031}, "volume_above_measured_percent": 1.1, "magnetic_order": "antiferromagnetic"}, {"method": "revPBE", "program": "our DFT code", "values": {"volume": 12.42, "a": 8.235, "c": 7.613}, "minus_measured": {"volume": 0.93, "a": 0.204, "c": 0.204}, "volume_above_measured_percent": 8.1, "magnetic_order": "antiferromagnetic", "vCPU_hours": 1.8, "longest_run": "Our DFT code, revPBE single point (36 atoms, 36 k-points, spin-polarised, light settings): 45 s on 4 vCPUs (AMD EPYC)"}, {"method": "RPBE", "program": "our DFT code", "values": {"volume": 12.52, "a": 8.255, "c": 7.635}, "minus_measured": {"volume": 1.03, "a": 0.224, "c": 0.226}, "volume_above_measured_percent": 8.9, "magnetic_order": "antiferromagnetic", "vCPU_hours": 2.0, "longest_run": "Our DFT code, RPBE single point with band energies (36 atoms, 5×5×5 k-mesh, bands at 52 k-points, spin-polarised): 2.6 min on 16 vCPUs (Intel Xeon)"}], "GGAs with dispersion forces": [{"method": "BEEF-vdW", "program": "VASP 6.6.1", "values": {"volume": 12.03, "a": 8.133, "c": 7.561}, "minus_measured": {"volume": 0.54, "a": 0.102, "c": 0.152}, "volume_above_measured_percent": 4.7, "magnetic_order": "antiferromagnetic"}, {"method": "optB86b-vdW", "program": "VASP 6.6.1", "values": {"volume": 11.54, "a": 8.019, "c": 7.457}, "minus_measured": {"volume": 0.05, "a": -0.012, "c": 0.048}, "volume_above_measured_percent": 0.4, "magnetic_order": "antiferromagnetic"}, {"method": "optB88-vdW", "program": "VASP 6.6.1", "values": {"volume": 11.61, "a": 8.038, "c": 7.47}, "minus_measured": {"volume": 0.12, "a": 0.007, "c": 0.061}, "volume_above_measured_percent": 1.0, "magnetic_order": "antiferromagnetic"}, {"method": "PBE+D3", "program": "our DFT code", "caution": "Some of these results are doubtful; see the notes after them.", "values": {"volume": 11.7, "a": 8.064, "c": 7.479}, "minus_measured": {"volume": 0.21, "a": 0.033, "c": 0.07}, "volume_above_measured_percent": 1.8, "magnetic_order": "antiferromagnetic", "vCPU_hours": 1.7, "longest_run": "Our DFT code, PBE+D3 single point (72 atoms, 32 k-points, spin-polarised, light settings): 55 s on 16 vCPUs (Intel Xeon)", "notes_on_the_results": {"notes": ["D3's coefficients change steeply with this crystal's size, which may have given it a false cell, energy, modulus or magnetic order."]}}, {"method": "rev-vdW-DF2", "program": "VASP 6.6.1", "values": {"volume": 11.61, "a": 8.04, "c": 7.467}, "minus_measured": {"volume": 0.12, "a": 0.009, "c": 0.058}, "volume_above_measured_percent": 1.0, "magnetic_order": "antiferromagnetic"}, {"method": "revPBE+D3", "program": "our DFT code", "caution": "Some of these results are doubtful; see the notes after them.", "values": {"volume": 11.74, "a": 8.045, "c": 7.538}, "minus_measured": {"volume": 0.25, "a": 0.014, "c": 0.129}, "volume_above_measured_percent": 2.1, "magnetic_order": "antiferromagnetic", "vCPU_hours": 2.3, "longest_run": "Our DFT code, revPBE+D3 single point (72 atoms, 32 k-points, spin-polarised, light settings): 1.9 min on 16 vCPUs (Intel Xeon)", "notes_on_the_results": {"notes": ["D3's coefficients change steeply with this crystal's size, which may have given it a false cell, energy, modulus or magnetic order."]}}, {"method": "rVV10", "program": "VASP 6.6.1", "values": {"volume": 11.75, "a": 8.068, "c": 7.504}, "minus_measured": {"volume": 0.26, "a": 0.037, "c": 0.095}, "volume_above_measured_percent": 2.2, "magnetic_order": "antiferromagnetic"}, {"method": "vdW-DF-cx", "program": "VASP 6.6.1", "values": {"volume": 11.52, "a": 8.017, "c": 7.451}, "minus_measured": {"volume": 0.03, "a": -0.014, "c": 0.042}, "volume_above_measured_percent": 0.2, "magnetic_order": "antiferromagnetic"}, {"method": "vdW-DF2", "program": "VASP 6.6.1", "values": {"volume": 12.21, "a": 8.173, "c": 7.597}, "minus_measured": {"volume": 0.72, "a": 0.142, "c": 0.188}, "volume_above_measured_percent": 6.2, "magnetic_order": "antiferromagnetic"}, {"method": "vdW-DF3-opt2", "program": "VASP 6.6.1", "values": {"volume": 11.52, "a": 8.018, "c": 7.447}, "minus_measured": {"volume": 0.03, "a": -0.013, "c": 0.038}, "volume_above_measured_percent": 0.2, "magnetic_order": "antiferromagnetic"}], "meta-GGAs": [{"method": "LAK", "program": "VASP 6.6.1", "values": {"volume": 11.59, "a": 8.044, "c": 7.445}, "minus_measured": {"volume": 0.1, "a": 0.013, "c": 0.036}, "volume_above_measured_percent": 0.8, "magnetic_order": "antiferromagnetic"}, {"method": "revTPSS", "program": "VASP 6.6.1", "values": {"volume": 11.8, "a": 8.096, "c": 7.482}, "minus_measured": {"volume": 0.31, "a": 0.065, "c": 0.073}, "volume_above_measured_percent": 2.6, "magnetic_order": "antiferromagnetic"}, {"method": "r²SCAN", "program": "our DFT code", "values": {"volume": 11.54, "a": 8.035, "c": 7.431}, "minus_measured": {"volume": 0.05, "a": 0.004, "c": 0.022}, "volume_above_measured_percent": 0.4, "magnetic_order": "antiferromagnetic", "vCPU_hours": 1.8, "longest_run": "Our DFT code, r²SCAN single point with band energies (36 atoms, 5×5×5 k-mesh, bands at 39 k-points, spin-polarised): 71 s on 16 vCPUs (Intel Xeon)"}, {"method": "r²SCAN", "program": "VASP 6.6.1", "values": {"volume": 11.51, "a": 8.026, "c": 7.427}, "minus_measured": {"volume": 0.02, "a": -0.005, "c": 0.018}, "volume_above_measured_percent": 0.1, "magnetic_order": "antiferromagnetic"}, {"method": "r²SCAN", "program": "ABINIT 10.8.3", "values": {"volume": 11.57, "a": 8.042, "c": 7.435}, "minus_measured": {"volume": 0.08, "a": 0.011, "c": 0.026}, "volume_above_measured_percent": 0.6, "magnetic_order": "antiferromagnetic"}, {"method": "r²SCAN+D3", "program": "our DFT code", "caution": "Some of these results are doubtful; see the notes after them.", "values": {"volume": 11.4, "a": 7.997, "c": 7.407}, "minus_measured": {"volume": -0.09, "a": -0.034, "c": -0.002}, "volume_above_measured_percent": -0.9, "magnetic_order": "antiferromagnetic", "vCPU_hours": 1.5, "longest_run": "Our DFT code, r²SCAN+D3 single point (72 atoms, 32 k-points, spin-polarised, light settings): 39 s on 16 vCPUs (Intel Xeon)", "notes_on_the_results": {"notes": ["D3's coefficients change steeply with this crystal's size, which may have given it a false cell, energy, modulus or magnetic order."]}}, {"method": "r²SCAN+D4", "program": "our DFT code", "values": {"volume": 11.38, "a": 7.993, "c": 7.407}, "minus_measured": {"volume": -0.11, "a": -0.038, "c": -0.002}, "volume_above_measured_percent": -1.0, "magnetic_order": "antiferromagnetic", "vCPU_hours": 2.1, "longest_run": "Our DFT code, r²SCAN+D4 single point (72 atoms, 24 k-points, spin-polarised, light settings): 2.3 min on 16 vCPUs (Intel Xeon)"}, {"method": "r²SCAN+rVV10", "program": "our DFT code", "values": {"volume": 11.33, "a": 7.978, "c": 7.403}, "minus_measured": {"volume": -0.16, "a": -0.053, "c": -0.006}, "volume_above_measured_percent": -1.4, "magnetic_order": "antiferromagnetic", "vCPU_hours": 1.9, "longest_run": "Our DFT code, r²SCAN+rVV10 single point (72 atoms, 32 k-points, spin-polarised, light settings): 93 s on 16 vCPUs (Intel Xeon)"}], "functionals with a Hubbard U": [{"method": "PBE+U", "program": "our DFT code", "values": {"volume": 12.08, "a": 8.158, "c": 7.544}, "minus_measured": {"volume": 0.59, "a": 0.127, "c": 0.135}, "volume_above_measured_percent": 5.1, "magnetic_order": "antiferromagnetic", "vCPU_hours": 1.6, "longest_run": "Our DFT code, PBE+U single point (72 atoms, 24 k-points, spin-polarised, light settings): 51 s on 16 vCPUs (Intel Xeon)"}, {"method": "r²SCAN+U", "program": "our DFT code", "values": {"volume": 11.56, "a": 8.037, "c": 7.44}, "minus_measured": {"volume": 0.07, "a": 0.006, "c": 0.031}, "volume_above_measured_percent": 0.6, "magnetic_order": "antiferromagnetic", "vCPU_hours": 1.5, "longest_run": "Our DFT code, r²SCAN+U single point (72 atoms, 32 k-points, spin-polarised, light settings): 34 s on 16 vCPUs (AMD EPYC)"}], "hybrid functionals": [{"method": "B3LYP", "program": "our DFT code", "values": {"volume": 12.0, "a": 8.16, "c": 7.491}, "minus_measured": {"volume": 0.51, "a": 0.129, "c": 0.082}, "volume_above_measured_percent": 4.4, "magnetic_order": "antiferromagnetic", "vCPU_hours": 11, "longest_run": "Our DFT code, B3LYP relaxation (36 atoms, 3×3×3 k-mesh, spin-polarised, 7 steps): 18 min on 16 vCPUs (Intel Xeon)"}, {"method": "HSE06", "program": "our DFT code", "values": {"volume": 11.71, "a": 8.087, "c": 7.441}, "minus_measured": {"volume": 0.22, "a": 0.056, "c": 0.032}, "volume_above_measured_percent": 1.8, "magnetic_order": "antiferromagnetic", "vCPU_hours": 8.7, "longest_run": "Our DFT code, HSE06 relaxation (36 atoms, 3×3×3 k-mesh, spin-polarised, 8 steps): 5.8 min on 16 vCPUs (Intel Xeon)"}, {"method": "HSE06+D3", "program": "our DFT code", "values": {"volume": 11.4, "a": 8.005, "c": 7.392}, "minus_measured": {"volume": -0.09, "a": -0.026, "c": -0.017}, "volume_above_measured_percent": -0.9, "magnetic_order": "antiferromagnetic", "vCPU_hours": 8.7, "longest_run": "Our DFT code, HSE06+D3 relaxation (36 atoms, 3×3×3 k-mesh, spin-polarised, 8 steps): 7.8 min on 16 vCPUs (Intel Xeon)"}, {"method": "HSEsol", "program": "our DFT code", "values": {"volume": 11.42, "a": 8.02, "c": 7.379}, "minus_measured": {"volume": -0.07, "a": -0.011, "c": -0.03}, "volume_above_measured_percent": -0.7, "magnetic_order": "antiferromagnetic", "vCPU_hours": 21, "longest_run": "Our DFT code, HSEsol relaxation (36 atoms, 3×3×3 k-mesh, spin-polarised, 8 steps): 31 min on 16 vCPUs (Intel Xeon)"}, {"method": "PBE0", "program": "our DFT code", "values": {"volume": 11.7, "a": 8.084, "c": 7.44}, "minus_measured": {"volume": 0.21, "a": 0.053, "c": 0.031}, "volume_above_measured_percent": 1.7, "magnetic_order": "antiferromagnetic", "vCPU_hours": 7.4, "longest_run": "Our DFT code, PBE0 relaxation (36 atoms, 3×3×3 k-mesh, spin-polarised, 7 steps): 4.4 min on 16 vCPUs (AMD EPYC)"}, {"method": "r²SCAN0", "program": "our DFT code", "values": {"volume": 11.41, "a": 8.013, "c": 7.386}, "minus_measured": {"volume": -0.08, "a": -0.018, "c": -0.023}, "volume_above_measured_percent": -0.8, "magnetic_order": "antiferromagnetic", "vCPU_hours": 8.6, "longest_run": "Our DFT code, r²SCAN0 relaxation (36 atoms, 3×3×3 k-mesh, spin-polarised, 6 steps): 6.1 min on 16 vCPUs (Intel Xeon)"}, {"method": "r²SCANh", "program": "our DFT code", "values": {"volume": 11.48, "a": 8.025, "c": 7.41}, "minus_measured": {"volume": -0.01, "a": -0.006, "c": 0.001}, "volume_above_measured_percent": -0.1, "magnetic_order": "antiferromagnetic", "vCPU_hours": 7.9, "longest_run": "Our DFT code, r²SCANh single point (36 atoms, 3×3×3 k-mesh, spin-polarised): 5.9 min on 16 vCPUs (Intel Xeon)"}]}, "without_a_value": [{"methods": ["SCAN in VASP"], "why": "Our set-up doesn't run it."}, {"methods": ["r²SCAN-L in VASP"], "why": "Our set-up doesn't run it."}, {"methods": ["OFR2 in VASP"], "why": "Our set-up doesn't run it."}]}